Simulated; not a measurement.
{"formula": "SmS", "space_group": "Fm-3m", "property": "cell", "units": {"volume": "Å³ per atom", "a": "Å"}, "notes": ["The measured volume is a single paper's, mostly at room temperature, and other papers' can differ from it by 1 or 2%.", "A calculated cell leaves out zero-point and thermal expansion, unless its method names them.", "The starting structure is a measured one from the Crystallography Open Database, with 2 atoms in the primitive cell.", "Our PAW files hold the 4f electrons of Sm in the core, as those of a trivalent ion, so its 4f moments and levels are left out unless a method treats that shell by name. The crystal may really hold Sm²⁺, and values for the trivalent ion would then be far off through no fault of the functionals.", "A method without structure_from relaxed the crystal itself. Its time sums all of its runs on this crystal, with any search of magnetic orders. A method with structure_from starts from that ground state, whose runs its time leaves out, and so does one with relaxed_again_from, which then relaxes the crystal by its own method. Runs on elements and free atoms, which many crystals share, are mostly left out too. Machines differ, so like runs' times can differ severalfold. K-points are counted before symmetry."], "measured": [{"quantity": "volume", "value": 26.6, "conditions": "at an unlisted temperature", "source": "Wyckoff, Crystal Structures, volume 1, 1963; COD 9008719"}, {"quantity": "a", "value": 5.97, "conditions": "at an unlisted temperature", "source": "Wyckoff, Crystal Structures, volume 1, 1963; COD 9008719"}], "calculated": {"learned potentials": [{"method": "MACE-MPA-0 (a learned potential that was trained on PBE), at its own relaxed structure and not DFT's", "program": "UPET 0.3.1; MACE 0.3.16; ASE 3.30", "calculation": "a look by learned potentials", "values": {"volume": 22.78}, "minus_measured": {"volume": -3.82}, "vCPU_hours": 0.24, "longest_run": "The learned potentials MACE-MPA-0, PET-MAD, PET-OMat and PET-OMATPES, relaxation in each (32 atoms): 1.9 min on 4 vCPUs (AMD EPYC)", "time_is_shared_with": ["PET-OMat"]}, {"method": "PET-OMat (a learned potential that was trained on PBE), at its own relaxed structure and not DFT's", "program": "UPET 0.3.1; MACE 0.3.16; ASE 3.30", "calculation": "a look by learned potentials", "values": {"volume": 22.71}, "minus_measured": {"volume": -3.89}, "vCPU_hours": 0.24, "longest_run": "The learned potentials MACE-MPA-0, PET-MAD, PET-OMat and PET-OMATPES, relaxation in each (32 atoms): 1.9 min on 4 vCPUs (AMD EPYC)", "time_is_shared_with": ["MACE-MPA-0"]}], "the local density approximation": [], "GGAs": [], "GGAs with dispersion forces": [], "meta-GGAs": [], "hybrid functionals": []}, "without_a_value": [{"methods": ["HSE06 in VASP"], "why": "Our set-up doesn't run it."}, {"methods": ["r²SCAN in ABINIT"], "why": "Our set-up doesn't run it."}, {"methods": ["AFQMC on the volume"], "why": "Our set-up doesn't run it: AFQMC isn't set up for Sm, for want of an atomic dataset with which its Hartree–Fock and RPA parts are known to be sound."}], "notes_on_the_results": {"notes_on_several_methods": [{"methods": ["LDA", "AM05", "BLYP", "PBE", "PBEsol", "revPBE", "RPBE", "BEEF-vdW", "optB86b-vdW", "optB88-vdW", "PBE+D3", "rev-vdW-DF2", "revPBE+D3", "rVV10", "vdW-DF-cx", "vdW-DF2", "vdW-DF3-opt2", "LAK", "MS2", "OFR2", "revTPSS", "r²SCAN", "r²SCAN+D3", "r²SCAN+D4", "r²SCAN+rVV10", "r²SCAN-L", "SCAN", "B3LYP", "HSE06", "HSE06+D3", "HSEsol", "PBE0", "r²SCAN0", "r²SCANh"], "note": "This crystal's salt-forming anions can't take three electrons from each Sm, so it may really hold Sm²⁺, with another gap, volume and energy, or lie above a mixture that does."}]}}